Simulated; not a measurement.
{"formula": "BaH2", "space_group": "Pnma", "property": "formation and cohesive energy", "units": {"formation energy": "eV per atom", "cohesive energy": "eV per atom"}, "notes": ["A measured enthalpy of formation is usually for about 298 K, and from the elements in their standard states. It includes zero-point motion and the heat that the compound and its elements take up from 0 K, which a calculated formation energy leaves out.", "The measured volume is a single paper's, mostly at room temperature, and other papers' can differ from it by 1 or 2%.", "The starting structure is a measured one from the Crystallography Open Database, with 12 atoms in the primitive cell.", "A method without structure_from relaxed the crystal itself. Its time sums all of its runs on this crystal, with any search of magnetic orders. A method with structure_from starts from that ground state, whose runs its time leaves out, and so does one with relaxed_again_from, which then relaxes the crystal by its own method. Runs on elements and free atoms, which many crystals share, are mostly left out too. Machines differ, so like runs' times can differ severalfold. K-points are counted before symmetry."], "measured": [{"quantity": "enthalpy of formation", "value": -0.617, "conditions": "at 298 K, by solution calorimetry, taken here to be of the form with space group Pnma", "source": "quoted by Parker, Journal of Physical and Chemical Reference Data, 1995"}, {"quantity": "cohesive energy", "value": 2.76, "conditions": "as an enthalpy, which we made from the first enthalpy of formation above and the elements' measured enthalpies of atomisation at 298 K", "source": "for the elements, McBride et al., NASA Glenn Coefficients for Calculating Thermodynamic Properties of Individual Species, 2002; Cox et al., CODATA Key Values for Thermodynamics, 1989", "remark": "Vibrations, and the free atoms' spin–orbit coupling, usually put such a value below the cohesive energy that is calculated without them, most of all with light or with heavy elements."}], "calculated": {"learned potentials": [{"method": "MACE-MPA-0 (a learned potential that was trained on PBE), at its own relaxed structure and not DFT's", "program": "UPET 0.3.1; MACE 0.3.16; ASE 3.30", "values": {"formation energy": -0.476}, "minus_measured": {"formation energy": 0.141}, "vCPU_hours": 0.24, "longest_run": "The learned potentials MACE-MPA-0, PET-MAD, PET-OMat and PET-OMATPES, relaxation in each (12 atoms): 34 s on 4 vCPUs (AMD EPYC)", "time_is_shared_with": ["PET-MAD", "PET-OMATPES", "PET-OMat"]}, {"method": "PET-MAD (a learned potential that was trained on r²SCAN), at its own relaxed structure and not DFT's", "program": "UPET 0.3.1; MACE 0.3.16; ASE 3.30", "values": {"formation energy": -0.655}, "minus_measured": {"formation energy": -0.038}, "vCPU_hours": 0.24, "longest_run": "The learned potentials MACE-MPA-0, PET-MAD, PET-OMat and PET-OMATPES, relaxation in each (12 atoms): 34 s on 4 vCPUs (AMD EPYC)", "time_is_shared_with": ["PET-OMATPES", "PET-OMat", "MACE-MPA-0"]}, {"method": "PET-OMat (a learned potential that was trained on PBE), at its own relaxed structure and not DFT's", "program": "UPET 0.3.1; MACE 0.3.16; ASE 3.30", "values": {"formation energy": -0.49}, "minus_measured": {"formation energy": 0.127}, "vCPU_hours": 0.24, "longest_run": "The learned potentials MACE-MPA-0, PET-MAD, PET-OMat and PET-OMATPES, relaxation in each (12 atoms): 34 s on 4 vCPUs (AMD EPYC)", "time_is_shared_with": ["PET-MAD", "PET-OMATPES", "MACE-MPA-0"]}, {"method": "PET-OMATPES (a learned potential that was trained on r²SCAN), at its own relaxed structure and not DFT's", "program": "UPET 0.3.1; MACE 0.3.16; ASE 3.30", "values": {"formation energy": -0.68}, "minus_measured": {"formation energy": -0.063}, "vCPU_hours": 0.24, "longest_run": "The learned potentials MACE-MPA-0, PET-MAD, PET-OMat and PET-OMATPES, relaxation in each (12 atoms): 34 s on 4 vCPUs (AMD EPYC)", "time_is_shared_with": ["PET-MAD", "PET-OMat", "MACE-MPA-0"]}], "the local density approximation": [{"method": "LDA", "program": "our DFT code", "notes": ["Its PAW files were made for PBE, and in tests two programs' LDA formation energies typically differed by 0.01 eV per atom, and by 0.02 in oxides."], "values": {"formation energy": -0.652}, "minus_measured": {"formation energy": -0.035}, "volume_above_measured_percent": -8.7, "vCPU_hours": 0.072, "longest_run": "Our DFT code, LDA single point with band energies (12 atoms, 54 k-points, bands at 80 k-points): 17 s on 4 vCPUs (Intel Xeon)"}], "GGAs": [{"method": "AM05", "program": "VASP 6.6.1", "notes": ["H₂ and N₂ may have been run in smaller boxes in this functional, which moves their energies by about 4 and 3 meV per atom."], "values": {"formation energy": -0.484}, "minus_measured": {"formation energy": 0.133}, "volume_above_measured_percent": -3.0}, {"method": "BLYP", "program": "our DFT code", "values": {"formation energy": -0.554}, "minus_measured": {"formation energy": 0.063}, "volume_above_measured_percent": 5.2, "vCPU_hours": 0.079, "longest_run": "Our DFT code, BLYP single point with band energies (12 atoms, 54 k-points, bands at 69 k-points): 19 s on 4 vCPUs (Intel Xeon)"}, {"method": "PBE", "program": "VASP 6.6.1", "values": {"formation energy": -0.511}, "minus_measured": {"formation energy": 0.106}, "volume_above_measured_percent": 0.0}, {"method": "PBE", "program": "our DFT code", "values": {"formation energy": -0.51}, "minus_measured": {"formation energy": 0.107}, "volume_above_measured_percent": 0.0, "vCPU_hours": 0.077, "longest_run": "Our DFT code, PBE single point with band energies (12 atoms, 54 k-points, bands at 86 k-points): 19 s on 4 vCPUs (Intel Xeon)"}, {"method": "PBEsol", "program": "our DFT code", "values": {"formation energy": -0.557}, "minus_measured": {"formation energy": 0.06}, "volume_above_measured_percent": -5.4, "vCPU_hours": 0.087, "longest_run": "Our DFT code, PBEsol single point with band energies (12 atoms, 54 k-points, bands at 85 k-points): 19 s on 4 vCPUs (Intel Xeon)"}, {"method": "PBEsol", "program": "VASP 6.6.1", "values": {"formation energy": -0.558}, "minus_measured": {"formation energy": 0.059}, "volume_above_measured_percent": -5.3}, {"method": "revPBE", "program": "our DFT code", "values": {"formation energy": -0.446}, "minus_measured": {"formation energy": 0.171}, "volume_above_measured_percent": 3.6, "vCPU_hours": 0.074, "longest_run": "Our DFT code, revPBE single point with band energies (12 atoms, 54 k-points, bands at 69 k-points): 14 s on 4 vCPUs (Intel Xeon)"}, {"method": "RPBE", "program": "our DFT code", "values": {"formation energy": -0.444}, "minus_measured": {"formation energy": 0.173}, "volume_above_measured_percent": 5.0, "vCPU_hours": 0.073, "longest_run": "Our DFT code, RPBE single point with band energies (12 atoms, 54 k-points, bands at 69 k-points): 14 s on 4 vCPUs (Intel Xeon)"}], "GGAs with dispersion forces": [{"method": "BEEF-vdW", "program": "VASP 6.6.1", "values": {"formation energy": -0.549}, "minus_measured": {"formation energy": 0.068}, "volume_above_measured_percent": 2.9}, {"method": "optB86b-vdW", "program": "VASP 6.6.1", "values": {"formation energy": -0.606}, "minus_measured": {"formation energy": 0.011}, "volume_above_measured_percent": -2.9}, {"method": "optB88-vdW", "program": "VASP 6.6.1", "values": {"formation energy": -0.637}, "minus_measured": {"formation energy": -0.02}, "volume_above_measured_percent": -1.8}, {"method": "PBE+D3", "program": "our DFT code", "values": {"formation energy": -0.573}, "minus_measured": {"formation energy": 0.044}, "volume_above_measured_percent": -3.7, "vCPU_hours": 0.076, "longest_run": "Our DFT code, PBE+D3 single point (12 atoms, 200 k-points): 16 s on 4 vCPUs (Intel Xeon)"}, {"method": "rev-vdW-DF2", "program": "VASP 6.6.1", "values": {"formation energy": -0.59}, "minus_measured": {"formation energy": 0.027}, "volume_above_measured_percent": -2.4}, {"method": "revPBE+D3", "program": "our DFT code", "values": {"formation energy": -0.567}, "minus_measured": {"formation energy": 0.05}, "volume_above_measured_percent": -3.3, "vCPU_hours": 0.077, "longest_run": "Our DFT code, revPBE+D3 single point with band energies (12 atoms, 54 k-points, bands at 85 k-points): 19 s on 4 vCPUs (Intel Xeon)"}, {"method": "rVV10", "program": "VASP 6.6.1", "values": {"formation energy": -0.596}, "minus_measured": {"formation energy": 0.021}, "volume_above_measured_percent": -0.9}, {"method": "vdW-DF-cx", "program": "VASP 6.6.1", "values": {"formation energy": -0.587}, "minus_measured": {"formation energy": 0.03}, "volume_above_measured_percent": -4.0}, {"method": "vdW-DF2", "program": "VASP 6.6.1", "values": {"formation energy": -0.667}, "minus_measured": {"formation energy": -0.05}, "volume_above_measured_percent": 5.3}, {"method": "vdW-DF3-opt2", "program": "VASP 6.6.1", "values": {"formation energy": -0.608}, "minus_measured": {"formation energy": 0.009}, "volume_above_measured_percent": -3.1}, {"method": "BEEF-vdW, with its ensemble's spread", "program": "VASP 6.6.1", "relaxed_again_from": "r²SCAN", "uncertainty_of_the_calculation": {"formation energy": 0.14}, "values": {"formation energy": -0.549}, "minus_measured": {"formation energy": 0.068}}], "meta-GGAs": [{"method": "LAK", "program": "VASP 6.6.1", "values": {"formation energy": -0.658}, "minus_measured": {"formation energy": -0.041}, "volume_above_measured_percent": 2.9}, {"method": "MS2", "program": "VASP 6.6.1", "values": {"formation energy": -0.648}, "minus_measured": {"formation energy": -0.031}, "volume_above_measured_percent": -1.0}, {"method": "revTPSS", "program": "VASP 6.6.1", "notes": ["In our tests this functional took one or more elements, which it isn't run on, to energies that seem too low by over 0.1 eV per atom. A compound could do the same."], "values": {"formation energy": -0.609}, "minus_measured": {"formation energy": 0.008}, "volume_above_measured_percent": -1.8}, {"method": "r²SCAN", "program": "our DFT code", "values": {"formation energy": -0.637, "cohesive energy": 2.87}, "minus_measured": {"formation energy": -0.02, "cohesive energy": 0.11}, "volume_above_measured_percent": -0.2, "vCPU_hours": 0.07, "longest_run": "Our DFT code, r²SCAN single point with band energies (12 atoms, 54 k-points, bands at 41 k-points): 11 s on 4 vCPUs (AMD EPYC)"}, {"method": "r²SCAN", "program": "VASP 6.6.1", "values": {"formation energy": -0.638, "cohesive energy": 2.87}, "minus_measured": {"formation energy": -0.021, "cohesive energy": 0.11}, "volume_above_measured_percent": -0.2}, {"method": "r²SCAN", "program": "ABINIT 10.8.3", "values": {"formation energy": -0.62}, "minus_measured": {"formation energy": -0.003}, "volume_above_measured_percent": 1.0}, {"method": "r²SCAN+D3", "program": "our DFT code", "values": {"formation energy": -0.668}, "minus_measured": {"formation energy": -0.051}, "volume_above_measured_percent": -2.0, "vCPU_hours": 0.077, "longest_run": "Our DFT code, r²SCAN+D3 single point (12 atoms, 200 k-points): 14 s on 4 vCPUs (Intel Xeon)"}, {"method": "r²SCAN+D4", "program": "our DFT code", "values": {"formation energy": -0.683}, "minus_measured": {"formation energy": -0.066}, "volume_above_measured_percent": -1.9, "vCPU_hours": 0.089, "longest_run": "Our DFT code, r²SCAN+D4 single point (12 atoms, 200 k-points): 13 s on 4 vCPUs (Intel Xeon)"}, {"method": "r²SCAN+rVV10", "program": "our DFT code", "values": {"formation energy": -0.661, "cohesive energy": 2.96}, "minus_measured": {"formation energy": -0.044, "cohesive energy": 0.2}, "volume_above_measured_percent": -2.1, "vCPU_hours": 0.078, "longest_run": "Our DFT code, r²SCAN+rVV10 single point (12 atoms, 200 k-points): 15 s on 4 vCPUs (Intel Xeon)"}, {"method": "SCAN", "program": "VASP 6.6.1", "values": {"formation energy": -0.644}, "minus_measured": {"formation energy": -0.027}, "volume_above_measured_percent": -0.7}], "hybrid functionals": [{"method": "B3LYP", "program": "our DFT code", "values": {"formation energy": -0.646}, "minus_measured": {"formation energy": -0.029}, "volume_above_measured_percent": 3.4, "vCPU_hours": 0.17, "longest_run": "Our DFT code, r²SCAN single point with band energies (12 atoms, 54 k-points, bands at 69 k-points): 17 s on 4 vCPUs (Intel Xeon)"}, {"method": "HSE06", "program": "our DFT code", "values": {"formation energy": -0.582}, "minus_measured": {"formation energy": 0.035}, "volume_above_measured_percent": -0.5, "vCPU_hours": 0.18, "longest_run": "Our DFT code, r²SCAN single point (12 atoms, 200 k-points): 15 s on 4 vCPUs (Intel Xeon)"}, {"method": "HSE06", "program": "VASP 6.6.1", "values": {"formation energy": -0.582}, "minus_measured": {"formation energy": 0.035}, "volume_above_measured_percent": -0.4}, {"method": "HSE06+D3", "program": "our DFT code", "values": {"formation energy": -0.664}, "minus_measured": {"formation energy": -0.047}, "volume_above_measured_percent": -6.1, "vCPU_hours": 0.2, "longest_run": "Our DFT code, r²SCAN+rVV10 single point (12 atoms, 200 k-points): 15 s on 4 vCPUs (Intel Xeon)"}, {"method": "HSEsol", "program": "our DFT code", "values": {"formation energy": -0.627}, "minus_measured": {"formation energy": -0.01}, "volume_above_measured_percent": -4.2, "vCPU_hours": 0.5, "longest_run": "Our DFT code, HSEsol relaxation (12 atoms, 16 k-points, 6 steps): 51 s on 16 vCPUs (AMD EPYC)"}, {"method": "PBE0", "program": "our DFT code", "values": {"formation energy": -0.605}, "minus_measured": {"formation energy": 0.012}, "volume_above_measured_percent": -0.5, "vCPU_hours": 0.24, "longest_run": "Our DFT code, PBE0 relaxation (12 atoms, 16 k-points, 4 steps): 15 s on 16 vCPUs (AMD EPYC)"}, {"method": "r²SCAN0", "program": "our DFT code", "values": {"formation energy": -0.685}, "minus_measured": {"formation energy": -0.068}, "volume_above_measured_percent": -0.2, "vCPU_hours": 0.2, "longest_run": "Our DFT code, r²SCAN single point with band energies (12 atoms, 54 k-points, bands at 41 k-points): 17 s on 4 vCPUs (Intel Xeon)"}, {"method": "r²SCANh", "program": "our DFT code", "values": {"formation energy": -0.657}, "minus_measured": {"formation energy": -0.04}, "volume_above_measured_percent": -0.2, "vCPU_hours": 0.18, "longest_run": "Our DFT code, r²SCAN single point with band energies (12 atoms, 54 k-points, bands at 41 k-points): 17 s on 4 vCPUs (Intel Xeon)"}], "the RPA": [{"method": "RPA", "program": "VASP 6.6.1", "structure_from": "r²SCAN", "uncertainty_of_the_calculation": {"formation energy": 0.03, "cohesive energy": 0.05}, "notes": ["The RPA's orbitals, r²SCAN's and not PBEsol's, were chosen here partly because they matched measured energies and volumes slightly better, in tests that may have included this crystal."], "values": {"formation energy": -0.62, "cohesive energy": 2.77}, "minus_measured": {"formation energy": 0.0, "cohesive energy": 0.01}}], "quantum Monte Carlo and coupled clusters": [{"method": "AFQMC", "program": "Our DFT code; VASP 6.6.1", "structure_from": "r²SCAN", "uncertainty_of_the_calculation": {"cohesive energy": 0.07}, "notes": ["Our DFT code calculated the energy by auxiliary-field quantum Monte Carlo (AFQMC) for the structure that r²SCAN relaxed, in a supercell of 24 atoms at one k-point, with a basis made from PBEsol's orbitals. VASP carried it to the infinite crystal by the random-phase approximation (RPA) on Hartree–Fock orbitals."], "values": {"cohesive energy": 2.78}, "minus_measured": {"cohesive energy": 0.02}}, {"method": "diffusion Monte Carlo", "program": "QMCPACK 4.4.0; Quantum ESPRESSO 7.5", "structure_from": "r²SCAN", "uncertainty_of_the_calculation": {"cohesive energy": 0.07}, "values": {"cohesive energy": 2.84}, "minus_measured": {"cohesive energy": 0.08}}]}, "without_a_value": [{"methods": ["r²SCAN-L in VASP"], "why": "Our set-up doesn't run it."}, {"methods": ["OFR2 in VASP"], "why": "Our set-up doesn't run it."}]}